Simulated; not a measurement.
{"formula": "Ru", "space_group": "P6_3/mmc", "property": "stiffness", "units": {"bulk modulus": "GPa", "isotropic shear modulus": "GPa", "isotropic Young's modulus": "GPa", "elastic constant C₁₁": "GPa", "elastic constant C₁₂": "GPa", "elastic constant C₁₃": "GPa", "elastic constant C₃₃": "GPa", "elastic constant C₄₄": "GPa"}, "notes": ["Crystals usually soften as they warm, so a modulus that is measured at room temperature tends to lie below the true one at 0 K.", "The starting structure is a measured one from the Crystallography Open Database, with 2 atoms in the primitive cell.", "A method without structure_from relaxed the crystal itself. Its time sums all of its runs on this crystal, with any search of magnetic orders. A method with structure_from starts from that ground state, whose runs its time leaves out, and so does one with relaxed_again_from, which then relaxes the crystal by its own method. Runs on elements and free atoms, which many crystals share, are mostly left out too. Machines differ, so like runs' times can differ severalfold. K-points are counted before symmetry."], "notes_on_several_methods": [{"methods": ["B3LYP", "PBE0", "r²SCAN0", "r²SCANh"], "note": "With unscreened exchange a metal's shear constants may be further off."}, {"methods": ["B3LYP", "HSEsol", "PBE0", "r²SCAN0", "r²SCANh"], "note": "Those differ slightly, which adds to the error of any difference between the runs, and can by itself fail a check."}], "caution": "Some of these results are doubtful; see the notes after them.", "measured": [{"quantity": "bulk modulus", "value": 314, "conditions": "with C12 taken from the literature, at room temperature, from elastic constants by picosecond acoustics, on a single crystal", "source": "Balugani, thesis, 2021"}, {"quantity": "isotropic shear modulus", "value": 190.9, "conditions": "with C12 taken from the literature, at room temperature, from elastic constants by picosecond acoustics, on a single crystal", "source": "Balugani, thesis, 2021"}, {"quantity": "isotropic Young's modulus", "value": 475.8, "conditions": "at room temperature, from the elastic constants, on a single crystal", "source": "assessed by Tromans, International Journal of Research and Reviews in Applied Sciences, 2011"}, {"quantity": "isotropic Poisson's ratio", "value": 0.245, "conditions": "at room temperature, from the elastic constants, on a single crystal", "source": "assessed by Tromans, International Journal of Research and Reviews in Applied Sciences, 2011"}, {"quantity": "elastic constant C₁₁", "value": 564, "conditions": "at room temperature, by picosecond acoustics, on a single crystal", "source": "Balugani, thesis, 2021"}, {"quantity": "elastic constant C₁₂", "value": 188, "source": "quoted by Mehl and Papaconstantopoulos, arXiv:mtrl-th/9602003, 1996"}, {"quantity": "elastic constant C₁₃", "value": 168, "source": "quoted by Mehl and Papaconstantopoulos, arXiv:mtrl-th/9602003, 1996"}, {"quantity": "elastic constant C₃₃", "value": 626, "conditions": "at room temperature, by picosecond acoustics, on a single crystal", "source": "Balugani, thesis, 2021"}, {"quantity": "elastic constant C₄₄", "value": 182.2, "conditions": "at room temperature, by picosecond acoustics, on a single crystal", "source": "Balugani, thesis, 2021"}, {"quantity": "slope of the bulk modulus with pressure", "value": 4.4, "conditions": "from a Vinet fit, at room temperature, by x-ray diffraction under pressure, on a few fine grains", "source": "Anzellini et al., Scientific Reports, 2019"}], "calculated": {"learned potentials": [{"method": "PET-MAD, Reuss's bound at 300 K, on a structure that the potential relaxed and DFT didn't", "program": "the learned potential PET-MAD", "relaxed_again_from": "r²SCAN", "calculation": "quasi-harmonic phonons in a learned potential", "values": {"bulk modulus": 255}, "details": {"bulk modulus": "and 263.0 at 0 K without vibrations"}, "minus_measured": {"bulk modulus": -59}, "vCPU_hours": 0.059, "longest_run": "The learned potential PET-MAD, relaxation, and quasi-harmonic phonons in supercells (2-atom unit cell): 41 s on 4 vCPUs (AMD EPYC)"}, {"method": "PET-OMAD, Reuss's bound at 300 K, on a structure that the potential relaxed and DFT didn't", "program": "the learned potential PET-OMAD", "relaxed_again_from": "r²SCAN", "calculation": "quasi-harmonic phonons in a learned potential", "values": {"bulk modulus": 318}, "details": {"bulk modulus": "and 324.5 at 0 K without vibrations"}, "minus_measured": {"bulk modulus": 4}, "vCPU_hours": 0.042, "longest_run": "The learned potential PET-OMAD, relaxation, and quasi-harmonic phonons in supercells (2-atom unit cell): 29 s on 4 vCPUs (AMD EPYC)"}, {"method": "PET-OMat, Reuss's bound at 300 K, on a structure that the potential relaxed and DFT didn't", "program": "the learned potential PET-OMat", "relaxed_again_from": "r²SCAN", "calculation": "quasi-harmonic phonons in a learned potential", "values": {"bulk modulus": 284}, "details": {"bulk modulus": "and 289.4 at 0 K without vibrations"}, "minus_measured": {"bulk modulus": -30}, "vCPU_hours": 0.042, "longest_run": "The learned potential PET-OMat, relaxation, and quasi-harmonic phonons in supercells (2-atom unit cell): 29 s on 4 vCPUs (AMD EPYC)"}], "the local density approximation": [{"method": "LDA", "program": "our DFT code", "structure_from": "LDA", "calculation": "small strains", "values": {"bulk modulus": 369, "isotropic shear modulus": 225, "isotropic Young's modulus": 561, "isotropic Poisson's ratio": 0.247, "elastic constant C₁₁": 661, "elastic constant C₁₂": 219, "elastic constant C₁₃": 206, "elastic constant C₃₃": 744, "elastic constant C₄₄": 214}, "minus_measured": {"bulk modulus": 55, "isotropic shear modulus": 34, "isotropic Young's modulus": 85, "isotropic Poisson's ratio": 0.002, "elastic constant C₁₁": 97, "elastic constant C₁₂": 31, "elastic constant C₁₃": 38, "elastic constant C₃₃": 118, "elastic constant C₄₄": 32}, "vCPU_hours": 0.27, "longest_run": "Our DFT code, LDA relaxation in a fixed cell for the elastic constants (2 atoms, 17,100 k-points, 3 steps): 46 s on 16 vCPUs (AMD EPYC)"}], "GGAs": [{"method": "AM05", "program": "VASP 6.6.1", "structure_from": "AM05", "calculation": "small strains", "values": {"bulk modulus": 353, "isotropic shear modulus": 221, "isotropic Young's modulus": 548, "isotropic Poisson's ratio": 0.241, "elastic constant C₁₁": 639, "elastic constant C₁₂": 207, "elastic constant C₁₃": 191, "elastic constant C₃₃": 721, "elastic constant C₄₄": 210}, "minus_measured": {"bulk modulus": 39, "isotropic shear modulus": 30, "isotropic Young's modulus": 72, "isotropic Poisson's ratio": -0.004, "elastic constant C₁₁": 75, "elastic constant C₁₂": 19, "elastic constant C₁₃": 23, "elastic constant C₃₃": 95, "elastic constant C₄₄": 28}}, {"method": "BLYP", "program": "our DFT code", "structure_from": "BLYP", "calculation": "small strains", "values": {"bulk modulus": 271, "isotropic shear modulus": 163, "isotropic Young's modulus": 408, "isotropic Poisson's ratio": 0.249, "elastic constant C₁₁": 480, "elastic constant C₁₂": 158, "elastic constant C₁₃": 155, "elastic constant C₃₃": 545, "elastic constant C₄₄": 156}, "minus_measured": {"bulk modulus": -43, "isotropic shear modulus": -28, "isotropic Young's modulus": -68, "isotropic Poisson's ratio": 0.004, "elastic constant C₁₁": -84, "elastic constant C₁₂": -30, "elastic constant C₁₃": -13, "elastic constant C₃₃": -81, "elastic constant C₄₄": -26}, "vCPU_hours": 0.14, "longest_run": "Our DFT code, BLYP relaxation in a fixed cell for the elastic constants (2 atoms, 15,979 k-points, 3 steps): 17 s on 16 vCPUs (AMD EPYC)"}, {"method": "PBE", "program": "our DFT code", "structure_from": "PBE", "calculation": "small strains", "values": {"bulk modulus": 314, "isotropic shear modulus": 196, "isotropic Young's modulus": 486, "isotropic Poisson's ratio": 0.242, "elastic constant C₁₁": 568, "elastic constant C₁₂": 183, "elastic constant C₁₃": 171, "elastic constant C₃₃": 642, "elastic constant C₄₄": 186}, "minus_measured": {"bulk modulus": 0, "isotropic shear modulus": 5, "isotropic Young's modulus": 10, "isotropic Poisson's ratio": -0.003, "elastic constant C₁₁": 4, "elastic constant C₁₂": -5, "elastic constant C₁₃": 3, "elastic constant C₃₃": 16, "elastic constant C₄₄": 4}, "vCPU_hours": 0.26, "longest_run": "Our DFT code, PBE relaxation in a fixed cell for the elastic constants (2 atoms, 17,100 k-points, 3 steps): 28 s on 16 vCPUs (Intel Xeon)"}, {"method": "PBEsol", "program": "our DFT code", "structure_from": "PBEsol", "calculation": "small strains", "values": {"bulk modulus": 349, "isotropic shear modulus": 216, "isotropic Young's modulus": 538, "isotropic Poisson's ratio": 0.243, "elastic constant C₁₁": 630, "elastic constant C₁₂": 206, "elastic constant C₁₃": 191, "elastic constant C₃₃": 710, "elastic constant C₄₄": 206}, "minus_measured": {"bulk modulus": 35, "isotropic shear modulus": 25, "isotropic Young's modulus": 62, "isotropic Poisson's ratio": -0.002, "elastic constant C₁₁": 66, "elastic constant C₁₂": 18, "elastic constant C₁₃": 23, "elastic constant C₃₃": 84, "elastic constant C₄₄": 24}, "vCPU_hours": 0.12, "longest_run": "Our DFT code, PBEsol relaxation in a fixed cell for the elastic constants (2 atoms, 17,100 k-points, 3 steps): 14 s on 16 vCPUs (AMD EPYC)"}, {"method": "PBEsol, Reuss's bound at 300 K, on the crystal relaxed again in that", "program": "Our DFT code; the learned potential PET-OMAD; the learned potential PET-MAD; the learned potential PET-OMat", "relaxed_again_from": "r²SCAN", "calculation": "quasi-harmonic phonons", "notes": ["Learned potentials only chose its wavevectors and screened its stability."], "values": {"bulk modulus": 337}, "details": {"bulk modulus": "and 346.1 at 0 K without vibrations"}, "minus_measured": {"bulk modulus": 23}, "vCPU_hours": 0.33, "longest_run": "Our DFT code, PBEsol single point (8 atoms, 264 k-points, 541 eV cutoff): 26 s on 4 vCPUs (Intel Xeon)"}, {"method": "revPBE", "program": "our DFT code", "structure_from": "revPBE", "calculation": "small strains", "values": {"bulk modulus": 302, "isotropic shear modulus": 190, "isotropic Young's modulus": 471, "isotropic Poisson's ratio": 0.24, "elastic constant C₁₁": 548, "elastic constant C₁₂": 174, "elastic constant C₁₃": 164, "elastic constant C₃₃": 620, "elastic constant C₄₄": 180}, "minus_measured": {"bulk modulus": -12, "isotropic shear modulus": -1, "isotropic Young's modulus": -5, "isotropic Poisson's ratio": -0.005, "elastic constant C₁₁": -16, "elastic constant C₁₂": -14, "elastic constant C₁₃": -4, "elastic constant C₃₃": -6, "elastic constant C₄₄": -2}, "vCPU_hours": 0.2, "longest_run": "Our DFT code, revPBE relaxation in a fixed cell for the elastic constants (2 atoms, 17,100 k-points, 3 steps): 29 s on 16 vCPUs (Intel Xeon)"}, {"method": "RPBE", "program": "our DFT code", "structure_from": "RPBE", "calculation": "small strains", "values": {"bulk modulus": 297, "isotropic shear modulus": 188, "isotropic Young's modulus": 465, "isotropic Poisson's ratio": 0.239, "elastic constant C₁₁": 541, "elastic constant C₁₂": 171, "elastic constant C₁₃": 160, "elastic constant C₃₃": 611, "elastic constant C₄₄": 178}, "minus_measured": {"bulk modulus": -17, "isotropic shear modulus": -3, "isotropic Young's modulus": -11, "isotropic Poisson's ratio": -0.006, "elastic constant C₁₁": -23, "elastic constant C₁₂": -17, "elastic constant C₁₃": -8, "elastic constant C₃₃": -15, "elastic constant C₄₄": -4}, "vCPU_hours": 0.21, "longest_run": "Our DFT code, RPBE relaxation in a fixed cell for the elastic constants (2 atoms, 17,100 k-points, 3 steps): 24 s on 16 vCPUs (AMD EPYC)"}], "GGAs with dispersion forces": [{"method": "BEEF-vdW", "program": "VASP 6.6.1", "structure_from": "BEEF-vdW", "calculation": "small strains", "values": {"bulk modulus": 296, "isotropic shear modulus": 188, "isotropic Young's modulus": 466, "isotropic Poisson's ratio": 0.237, "elastic constant C₁₁": 542, "elastic constant C₁₂": 171, "elastic constant C₁₃": 157, "elastic constant C₃₃": 611, "elastic constant C₄₄": 177}, "minus_measured": {"bulk modulus": -18, "isotropic shear modulus": -3, "isotropic Young's modulus": -10, "isotropic Poisson's ratio": -0.008, "elastic constant C₁₁": -22, "elastic constant C₁₂": -17, "elastic constant C₁₃": -11, "elastic constant C₃₃": -15, "elastic constant C₄₄": -5}}, {"method": "optB86b-vdW", "program": "VASP 6.6.1", "structure_from": "optB86b-vdW", "calculation": "small strains", "values": {"bulk modulus": 331, "isotropic shear modulus": 205, "isotropic Young's modulus": 510, "isotropic Poisson's ratio": 0.244, "elastic constant C₁₁": 597, "elastic constant C₁₂": 194, "elastic constant C₁₃": 182, "elastic constant C₃₃": 674, "elastic constant C₄₄": 195}, "minus_measured": {"bulk modulus": 17, "isotropic shear modulus": 14, "isotropic Young's modulus": 34, "isotropic Poisson's ratio": -0.001, "elastic constant C₁₁": 33, "elastic constant C₁₂": 6, "elastic constant C₁₃": 14, "elastic constant C₃₃": 48, "elastic constant C₄₄": 13}}, {"method": "optB88-vdW", "program": "VASP 6.6.1", "structure_from": "optB88-vdW", "calculation": "small strains", "values": {"bulk modulus": 313, "isotropic shear modulus": 191, "isotropic Young's modulus": 476, "isotropic Poisson's ratio": 0.246, "elastic constant C₁₁": 560, "elastic constant C₁₂": 184, "elastic constant C₁₃": 174, "elastic constant C₃₃": 632, "elastic constant C₄₄": 181}, "minus_measured": {"bulk modulus": -1, "isotropic shear modulus": 0, "isotropic Young's modulus": 0, "isotropic Poisson's ratio": 0.001, "elastic constant C₁₁": -4, "elastic constant C₁₂": -4, "elastic constant C₁₃": 6, "elastic constant C₃₃": 6, "elastic constant C₄₄": -1}}, {"method": "PBE+D3", "program": "our DFT code", "structure_from": "PBE+D3", "calculation": "small strains", "values": {"bulk modulus": 336, "isotropic shear modulus": 212, "isotropic Young's modulus": 525, "isotropic Poisson's ratio": 0.24, "elastic constant C₁₁": 612, "elastic constant C₁₂": 196, "elastic constant C₁₃": 180, "elastic constant C₃₃": 690, "elastic constant C₄₄": 200}, "minus_measured": {"bulk modulus": 22, "isotropic shear modulus": 21, "isotropic Young's modulus": 49, "isotropic Poisson's ratio": -0.005, "elastic constant C₁₁": 48, "elastic constant C₁₂": 8, "elastic constant C₁₃": 12, "elastic constant C₃₃": 64, "elastic constant C₄₄": 18}, "vCPU_hours": 0.15, "longest_run": "Our DFT code, PBE+D3 relaxation in a fixed cell for the elastic constants (2 atoms, 17,100 k-points, 3 steps): 18 s on 16 vCPUs (AMD EPYC)"}, {"method": "rev-vdW-DF2", "program": "VASP 6.6.1", "structure_from": "rev-vdW-DF2", "calculation": "small strains", "values": {"bulk modulus": 328, "isotropic shear modulus": 203, "isotropic Young's modulus": 506, "isotropic Poisson's ratio": 0.243, "elastic constant C₁₁": 592, "elastic constant C₁₂": 192, "elastic constant C₁₃": 180, "elastic constant C₃₃": 668, "elastic constant C₄₄": 193}, "minus_measured": {"bulk modulus": 14, "isotropic shear modulus": 12, "isotropic Young's modulus": 30, "isotropic Poisson's ratio": -0.002, "elastic constant C₁₁": 28, "elastic constant C₁₂": 4, "elastic constant C₁₃": 12, "elastic constant C₃₃": 42, "elastic constant C₄₄": 11}}, {"method": "revPBE+D3", "program": "our DFT code", "structure_from": "revPBE+D3", "calculation": "small strains", "values": {"bulk modulus": 344, "isotropic shear modulus": 221, "isotropic Young's modulus": 545, "isotropic Poisson's ratio": 0.236, "elastic constant C₁₁": 633, "elastic constant C₁₂": 199, "elastic constant C₁₃": 181, "elastic constant C₃₃": 713, "elastic constant C₄₄": 208}, "minus_measured": {"bulk modulus": 30, "isotropic shear modulus": 30, "isotropic Young's modulus": 69, "isotropic Poisson's ratio": -0.009, "elastic constant C₁₁": 69, "elastic constant C₁₂": 11, "elastic constant C₁₃": 13, "elastic constant C₃₃": 87, "elastic constant C₄₄": 26}, "vCPU_hours": 0.31, "longest_run": "Our DFT code, revPBE+D3 relaxation in a fixed cell for the elastic constants (2 atoms, 17,100 k-points, 3 steps): 38 s on 16 vCPUs (AMD EPYC)"}, {"method": "rVV10", "program": "VASP 6.6.1", "structure_from": "rVV10", "calculation": "small strains", "values": {"bulk modulus": 296, "isotropic shear modulus": 186, "isotropic Young's modulus": 461, "isotropic Poisson's ratio": 0.241, "elastic constant C₁₁": 539, "elastic constant C₁₂": 173, "elastic constant C₁₃": 160, "elastic constant C₃₃": 608, "elastic constant C₄₄": 176}, "minus_measured": {"bulk modulus": -18, "isotropic shear modulus": -5, "isotropic Young's modulus": -15, "isotropic Poisson's ratio": -0.004, "elastic constant C₁₁": -25, "elastic constant C₁₂": -15, "elastic constant C₁₃": -8, "elastic constant C₃₃": -18, "elastic constant C₄₄": -6}}, {"method": "vdW-DF-cx", "program": "VASP 6.6.1", "structure_from": "vdW-DF-cx", "calculation": "small strains", "values": {"bulk modulus": 344, "isotropic shear modulus": 213, "isotropic Young's modulus": 530, "isotropic Poisson's ratio": 0.243, "elastic constant C₁₁": 620, "elastic constant C₁₂": 202, "elastic constant C₁₃": 188, "elastic constant C₃₃": 701, "elastic constant C₄₄": 203}, "minus_measured": {"bulk modulus": 30, "isotropic shear modulus": 22, "isotropic Young's modulus": 54, "isotropic Poisson's ratio": -0.002, "elastic constant C₁₁": 56, "elastic constant C₁₂": 14, "elastic constant C₁₃": 20, "elastic constant C₃₃": 75, "elastic constant C₄₄": 21}}, {"method": "vdW-DF2", "program": "VASP 6.6.1", "structure_from": "vdW-DF2", "calculation": "small strains", "values": {"bulk modulus": 248, "isotropic shear modulus": 154, "isotropic Young's modulus": 383, "isotropic Poisson's ratio": 0.242, "elastic constant C₁₁": 448, "elastic constant C₁₂": 143, "elastic constant C₁₃": 136, "elastic constant C₃₃": 507, "elastic constant C₄₄": 145}, "minus_measured": {"bulk modulus": -66, "isotropic shear modulus": -37, "isotropic Young's modulus": -93, "isotropic Poisson's ratio": -0.003, "elastic constant C₁₁": -116, "elastic constant C₁₂": -45, "elastic constant C₁₃": -32, "elastic constant C₃₃": -119, "elastic constant C₄₄": -37}}, {"method": "vdW-DF3-opt2", "program": "VASP 6.6.1", "structure_from": "vdW-DF3-opt2", "calculation": "small strains", "values": {"bulk modulus": 331, "isotropic shear modulus": 205, "isotropic Young's modulus": 510, "isotropic Poisson's ratio": 0.243, "elastic constant C₁₁": 597, "elastic constant C₁₂": 194, "elastic constant C₁₃": 182, "elastic constant C₃₃": 673, "elastic constant C₄₄": 195}, "minus_measured": {"bulk modulus": 17, "isotropic shear modulus": 14, "isotropic Young's modulus": 34, "isotropic Poisson's ratio": -0.002, "elastic constant C₁₁": 33, "elastic constant C₁₂": 6, "elastic constant C₁₃": 14, "elastic constant C₃₃": 47, "elastic constant C₄₄": 13}}], "meta-GGAs": [{"method": "LAK", "program": "VASP 6.6.1", "structure_from": "LAK", "calculation": "small strains", "values": {"bulk modulus": 292, "isotropic shear modulus": 183, "isotropic Young's modulus": 455, "isotropic Poisson's ratio": 0.241, "elastic constant C₁₁": 531, "elastic constant C₁₂": 170, "elastic constant C₁₃": 158, "elastic constant C₃₃": 605, "elastic constant C₄₄": 172}, "minus_measured": {"bulk modulus": -22, "isotropic shear modulus": -8, "isotropic Young's modulus": -21, "isotropic Poisson's ratio": -0.004, "elastic constant C₁₁": -33, "elastic constant C₁₂": -18, "elastic constant C₁₃": -10, "elastic constant C₃₃": -21, "elastic constant C₄₄": -10}}, {"method": "MS2", "program": "VASP 6.6.1", "structure_from": "MS2", "calculation": "small strains", "values": {"bulk modulus": 351, "isotropic shear modulus": 218, "isotropic Young's modulus": 542, "isotropic Poisson's ratio": 0.243, "elastic constant C₁₁": 634, "elastic constant C₁₂": 206, "elastic constant C₁₃": 192, "elastic constant C₃₃": 717, "elastic constant C₄₄": 208}, "minus_measured": {"bulk modulus": 37, "isotropic shear modulus": 27, "isotropic Young's modulus": 66, "isotropic Poisson's ratio": -0.002, "elastic constant C₁₁": 70, "elastic constant C₁₂": 18, "elastic constant C₁₃": 24, "elastic constant C₃₃": 91, "elastic constant C₄₄": 26}}, {"method": "OFR2", "program": "VASP 6.6.1", "structure_from": "OFR2", "calculation": "small strains", "values": {"bulk modulus": 344, "isotropic shear modulus": 210, "isotropic Young's modulus": 523, "isotropic Poisson's ratio": 0.247, "elastic constant C₁₁": 615, "elastic constant C₁₂": 203, "elastic constant C₁₃": 192, "elastic constant C₃₃": 697, "elastic constant C₄₄": 199}, "minus_measured": {"bulk modulus": 30, "isotropic shear modulus": 19, "isotropic Young's modulus": 47, "isotropic Poisson's ratio": 0.002, "elastic constant C₁₁": 51, "elastic constant C₁₂": 15, "elastic constant C₁₃": 24, "elastic constant C₃₃": 71, "elastic constant C₄₄": 17}}, {"method": "revTPSS", "program": "VASP 6.6.1", "structure_from": "revTPSS", "calculation": "small strains", "values": {"bulk modulus": 350, "isotropic shear modulus": 220, "isotropic Young's modulus": 545, "isotropic Poisson's ratio": 0.24, "elastic constant C₁₁": 636, "elastic constant C₁₂": 206, "elastic constant C₁₃": 188, "elastic constant C₃₃": 718, "elastic constant C₄₄": 209}, "minus_measured": {"bulk modulus": 36, "isotropic shear modulus": 29, "isotropic Young's modulus": 69, "isotropic Poisson's ratio": -0.005, "elastic constant C₁₁": 72, "elastic constant C₁₂": 18, "elastic constant C₁₃": 20, "elastic constant C₃₃": 92, "elastic constant C₄₄": 27}}, {"method": "r²SCAN", "program": "our DFT code", "structure_from": "r²SCAN", "calculation": "small strains", "values": {"bulk modulus": 340, "isotropic shear modulus": 209, "isotropic Young's modulus": 520, "isotropic Poisson's ratio": 0.245, "elastic constant C₁₁": 610, "elastic constant C₁₂": 200, "elastic constant C₁₃": 188, "elastic constant C₃₃": 694, "elastic constant C₄₄": 198}, "minus_measured": {"bulk modulus": 26, "isotropic shear modulus": 18, "isotropic Young's modulus": 44, "isotropic Poisson's ratio": 0.0, "elastic constant C₁₁": 46, "elastic constant C₁₂": 12, "elastic constant C₁₃": 20, "elastic constant C₃₃": 68, "elastic constant C₄₄": 16}, "vCPU_hours": 0.29, "longest_run": "Our DFT code, r²SCAN relaxation in a fixed cell for the elastic constants (2 atoms, 17,100 k-points, 3 steps): 35 s on 16 vCPUs (AMD EPYC)"}, {"method": "r²SCAN", "program": "VASP 6.6.1", "structure_from": "r²SCAN", "calculation": "small strains", "values": {"bulk modulus": 341, "isotropic shear modulus": 209, "isotropic Young's modulus": 520, "isotropic Poisson's ratio": 0.245, "elastic constant C₁₁": 610, "elastic constant C₁₂": 201, "elastic constant C₁₃": 188, "elastic constant C₃₃": 693, "elastic constant C₄₄": 198}, "minus_measured": {"bulk modulus": 27, "isotropic shear modulus": 18, "isotropic Young's modulus": 44, "isotropic Poisson's ratio": 0.0, "elastic constant C₁₁": 46, "elastic constant C₁₂": 13, "elastic constant C₁₃": 20, "elastic constant C₃₃": 67, "elastic constant C₄₄": 16}}, {"method": "r²SCAN+D3", "program": "our DFT code", "structure_from": "r²SCAN+D3", "calculation": "small strains", "values": {"bulk modulus": 351, "isotropic shear modulus": 216, "isotropic Young's modulus": 538, "isotropic Poisson's ratio": 0.244, "elastic constant C₁₁": 632, "elastic constant C₁₂": 206, "elastic constant C₁₃": 192, "elastic constant C₃₃": 715, "elastic constant C₄₄": 205}, "minus_measured": {"bulk modulus": 37, "isotropic shear modulus": 25, "isotropic Young's modulus": 62, "isotropic Poisson's ratio": -0.001, "elastic constant C₁₁": 68, "elastic constant C₁₂": 18, "elastic constant C₁₃": 24, "elastic constant C₃₃": 89, "elastic constant C₄₄": 23}, "vCPU_hours": 0.36, "longest_run": "Our DFT code, r²SCAN+D3 relaxation in a fixed cell for the elastic constants (2 atoms, 17,100 k-points, 3 steps): 46 s on 16 vCPUs (Intel Xeon)"}, {"method": "r²SCAN+D4", "program": "our DFT code", "structure_from": "r²SCAN+D4", "calculation": "small strains", "values": {"bulk modulus": 346, "isotropic shear modulus": 213, "isotropic Young's modulus": 530, "isotropic Poisson's ratio": 0.245, "elastic constant C₁₁": 622, "elastic constant C₁₂": 204, "elastic constant C₁₃": 191, "elastic constant C₃₃": 705, "elastic constant C₄₄": 201}, "minus_measured": {"bulk modulus": 32, "isotropic shear modulus": 22, "isotropic Young's modulus": 54, "isotropic Poisson's ratio": 0.0, "elastic constant C₁₁": 58, "elastic constant C₁₂": 16, "elastic constant C₁₃": 23, "elastic constant C₃₃": 79, "elastic constant C₄₄": 19}, "vCPU_hours": 0.4, "longest_run": "Our DFT code, r²SCAN+D4 relaxation in a fixed cell for the elastic constants (2 atoms, 17,100 k-points, 3 steps): 44 s on 16 vCPUs (Intel Xeon)"}, {"method": "r²SCAN+rVV10", "program": "our DFT code", "structure_from": "r²SCAN+rVV10", "calculation": "small strains", "values": {"bulk modulus": 350, "isotropic shear modulus": 215, "isotropic Young's modulus": 536, "isotropic Poisson's ratio": 0.245, "elastic constant C₁₁": 630, "elastic constant C₁₂": 207, "elastic constant C₁₃": 193, "elastic constant C₃₃": 713, "elastic constant C₄₄": 204}, "minus_measured": {"bulk modulus": 36, "isotropic shear modulus": 24, "isotropic Young's modulus": 60, "isotropic Poisson's ratio": 0.0, "elastic constant C₁₁": 66, "elastic constant C₁₂": 19, "elastic constant C₁₃": 25, "elastic constant C₃₃": 87, "elastic constant C₄₄": 22}, "vCPU_hours": 0.37, "longest_run": "Our DFT code, r²SCAN+rVV10 relaxation in a fixed cell for the elastic constants (2 atoms, 17,100 k-points, 3 steps): 48 s on 16 vCPUs (Intel Xeon)"}, {"method": "r²SCAN, Reuss's bound at 300 K", "program": "Our DFT code; the learned potential PET-OMAD; the learned potential PET-MAD; the learned potential PET-OMat", "structure_from": "r²SCAN", "calculation": "quasi-harmonic phonons", "notes": ["Learned potentials only chose its wavevectors and screened its stability."], "values": {"bulk modulus": 328}, "details": {"bulk modulus": "and 337.2 at 0 K without vibrations"}, "minus_measured": {"bulk modulus": 14}, "vCPU_hours": 0.67, "longest_run": "Our DFT code, r²SCAN single point (8 atoms, 288 k-points): 57 s on 4 vCPUs (Intel Xeon)"}, {"method": "SCAN", "program": "VASP 6.6.1", "structure_from": "SCAN", "calculation": "small strains", "values": {"bulk modulus": 356, "isotropic shear modulus": 218, "isotropic Young's modulus": 543, "isotropic Poisson's ratio": 0.246, "elastic constant C₁₁": 633, "elastic constant C₁₂": 207, "elastic constant C₁₃": 200, "elastic constant C₃₃": 726, "elastic constant C₄₄": 209}, "minus_measured": {"bulk modulus": 42, "isotropic shear modulus": 27, "isotropic Young's modulus": 67, "isotropic Poisson's ratio": 0.001, "elastic constant C₁₁": 69, "elastic constant C₁₂": 19, "elastic constant C₁₃": 32, "elastic constant C₃₃": 100, "elastic constant C₄₄": 27}}], "hybrid functionals": [{"method": "B3LYP", "program": "our DFT code", "structure_from": "B3LYP", "calculation": "small strains in a hybrid", "notes": ["Our DFT code strained the relaxed crystal in B3LYP. Its stresses are corrected for a coarse k-mesh by runs of r²SCAN."], "caution": "Some of these results are doubtful; see the notes after them.", "values": {"bulk modulus": 320, "isotropic shear modulus": 200, "isotropic Young's modulus": 497, "isotropic Poisson's ratio": 0.241, "elastic constant C₁₁": 575, "elastic constant C₁₂": 181, "elastic constant C₁₃": 180, "elastic constant C₃₃": 650, "elastic constant C₄₄": 193}, "minus_measured": {"bulk modulus": 6, "isotropic shear modulus": 9, "isotropic Young's modulus": 21, "isotropic Poisson's ratio": -0.004, "elastic constant C₁₁": 11, "elastic constant C₁₂": -7, "elastic constant C₁₃": 12, "elastic constant C₃₃": 24, "elastic constant C₄₄": 11}, "vCPU_hours": 5.3, "longest_run": "Our DFT code, B3LYP relaxation in a fixed cell for the elastic constants (2 atoms, 1,764 k-points, 3 steps): 5.5 min on 16 vCPUs (AMD EPYC)", "notes_on_the_results": {"notes": ["With 2,560 k-points on the coarse mesh in place of 1,764, the bulk and shear moduli are 320 and 197 GPa, and single strains' stiffnesses move by up to 5%."]}}, {"method": "HSE06", "program": "our DFT code", "structure_from": "HSE06", "calculation": "small strains in HSE06", "notes": ["Our DFT code strained the relaxed crystal in HSE06. Its stresses are corrected for a coarse k-mesh by runs of r²SCAN."], "caution": "Some of these results are doubtful; see the notes after them.", "values": {"bulk modulus": 368, "isotropic shear modulus": 234, "isotropic Young's modulus": 578, "isotropic Poisson's ratio": 0.238, "elastic constant C₁₁": 671, "elastic constant C₁₂": 210, "elastic constant C₁₃": 199, "elastic constant C₃₃": 754, "elastic constant C₄₄": 222}, "minus_measured": {"bulk modulus": 54, "isotropic shear modulus": 43, "isotropic Young's modulus": 102, "isotropic Poisson's ratio": -0.007, "elastic constant C₁₁": 107, "elastic constant C₁₂": 22, "elastic constant C₁₃": 31, "elastic constant C₃₃": 128, "elastic constant C₄₄": 40}, "vCPU_hours": 5.5, "longest_run": "Our DFT code, HSE06 relaxation in a fixed cell for the elastic constants (2 atoms, 2,025 k-points, 3 steps): 5.3 min on 16 vCPUs (Intel Xeon)", "notes_on_the_results": {"notes": ["With 2,560 k-points on the coarse mesh in place of 2,025, the bulk and shear moduli are 368 and 232 GPa, and single strains' stiffnesses move by up to 2%."]}}, {"method": "HSE06+D3", "program": "our DFT code", "structure_from": "HSE06+D3", "calculation": "small strains in HSE06", "notes": ["Our DFT code strained the relaxed crystal in HSE06+D3. Its stresses are corrected for a coarse k-mesh by runs of r²SCAN+rVV10."], "caution": "Some of these results are doubtful; see the notes after them.", "values": {"bulk modulus": 398, "isotropic shear modulus": 255, "isotropic Young's modulus": 631, "isotropic Poisson's ratio": 0.236, "elastic constant C₁₁": 731, "elastic constant C₁₂": 229, "elastic constant C₁₃": 211, "elastic constant C₃₃": 823, "elastic constant C₄₄": 242}, "minus_measured": {"bulk modulus": 84, "isotropic shear modulus": 64, "isotropic Young's modulus": 155, "isotropic Poisson's ratio": -0.009, "elastic constant C₁₁": 167, "elastic constant C₁₂": 41, "elastic constant C₁₃": 43, "elastic constant C₃₃": 197, "elastic constant C₄₄": 60}, "vCPU_hours": 5.3, "longest_run": "Our DFT code, HSE06+D3 relaxation in a fixed cell for the elastic constants (2 atoms, 2,250 k-points, 3 steps): 5.0 min on 16 vCPUs (AMD EPYC)", "notes_on_the_results": {"notes": ["With 3,179 k-points on the coarse mesh in place of 2,250, the bulk and shear moduli are 398 and 256 GPa, and single strains' stiffnesses move by up to 1%."]}}, {"method": "HSEsol", "program": "our DFT code", "structure_from": "HSEsol", "calculation": "small strains in a hybrid", "notes": ["Our DFT code strained the relaxed crystal in HSEsol. Its stresses are corrected for a coarse k-mesh by runs of r²SCAN."], "caution": "Some of these results are doubtful; see the notes after them.", "values": {"bulk modulus": 391, "isotropic shear modulus": 246, "isotropic Young's modulus": 611, "isotropic Poisson's ratio": 0.24, "elastic constant C₁₁": 710, "elastic constant C₁₂": 226, "elastic constant C₁₃": 212, "elastic constant C₃₃": 799, "elastic constant C₄₄": 235}, "minus_measured": {"bulk modulus": 77, "isotropic shear modulus": 55, "isotropic Young's modulus": 135, "isotropic Poisson's ratio": -0.005, "elastic constant C₁₁": 146, "elastic constant C₁₂": 38, "elastic constant C₁₃": 44, "elastic constant C₃₃": 173, "elastic constant C₄₄": 53}, "vCPU_hours": 7.2, "longest_run": "Our DFT code, HSEsol relaxation in a fixed cell for the elastic constants (2 atoms, 2,250 k-points, 3 steps): 5.8 min on 16 vCPUs (Intel Xeon)", "notes_on_the_results": {"notes": ["With 3,179 k-points on the coarse mesh in place of 2,250, the bulk and shear moduli are 391 and 247 GPa, and single strains' stiffnesses move by up to 1%."]}}, {"method": "PBE0", "program": "our DFT code", "structure_from": "PBE0", "calculation": "small strains in a hybrid", "notes": ["Our DFT code strained the relaxed crystal in PBE0. Its stresses are corrected for a coarse k-mesh by runs of r²SCAN."], "caution": "Some of these results are doubtful; see the notes after them.", "values": {"bulk modulus": 370, "isotropic shear modulus": 240, "isotropic Young's modulus": 593, "isotropic Poisson's ratio": 0.233, "elastic constant C₁₁": 682, "elastic constant C₁₂": 202, "elastic constant C₁₃": 203, "elastic constant C₃₃": 760, "elastic constant C₄₄": 229}, "minus_measured": {"bulk modulus": 56, "isotropic shear modulus": 49, "isotropic Young's modulus": 117, "isotropic Poisson's ratio": -0.012, "elastic constant C₁₁": 118, "elastic constant C₁₂": 14, "elastic constant C₁₃": 35, "elastic constant C₃₃": 134, "elastic constant C₄₄": 47}, "vCPU_hours": 5.1, "longest_run": "Our DFT code, PBE0 single point for the elastic constants (2 atoms, 2,560 k-points): 4.2 min on 16 vCPUs (Intel Xeon)", "notes_on_the_results": {"notes": ["With 2,560 k-points on the coarse mesh in place of 2,025, the bulk and shear moduli are 371 and 236 GPa, and single strains' stiffnesses move by up to 7%."]}}, {"method": "r²SCAN0", "program": "our DFT code", "structure_from": "r²SCAN0", "calculation": "small strains in a hybrid", "notes": ["Our DFT code strained the relaxed crystal in r²SCAN0. Its stresses are corrected for a coarse k-mesh by runs of r²SCAN."], "caution": "Some of these results are doubtful; see the notes after them.", "values": {"bulk modulus": 388, "isotropic shear modulus": 246, "isotropic Young's modulus": 609, "isotropic Poisson's ratio": 0.238, "elastic constant C₁₁": 700, "elastic constant C₁₂": 223, "elastic constant C₁₃": 214, "elastic constant C₃₃": 795, "elastic constant C₄₄": 240}, "minus_measured": {"bulk modulus": 74, "isotropic shear modulus": 55, "isotropic Young's modulus": 133, "isotropic Poisson's ratio": -0.007, "elastic constant C₁₁": 136, "elastic constant C₁₂": 35, "elastic constant C₁₃": 46, "elastic constant C₃₃": 169, "elastic constant C₄₄": 58}, "vCPU_hours": 6.2, "longest_run": "Our DFT code, r²SCAN0 relaxation in a fixed cell for the elastic constants (2 atoms, 2,250 k-points, 3 steps): 4.5 min on 16 vCPUs (AMD EPYC)", "notes_on_the_results": {"notes": ["With 3,179 k-points on the coarse mesh in place of 2,250, the bulk and shear moduli are 388 and 247 GPa, and single strains' stiffnesses move by up to 3%."]}}, {"method": "r²SCANh", "program": "our DFT code", "structure_from": "r²SCANh", "calculation": "small strains in a hybrid", "notes": ["Our DFT code strained the relaxed crystal in r²SCANh. Its stresses are corrected for a coarse k-mesh by runs of r²SCAN."], "caution": "Some of these results are doubtful; see the notes after them.", "values": {"bulk modulus": 360, "isotropic shear modulus": 226, "isotropic Young's modulus": 561, "isotropic Poisson's ratio": 0.24, "elastic constant C₁₁": 654, "elastic constant C₁₂": 206, "elastic constant C₁₃": 197, "elastic constant C₃₃": 733, "elastic constant C₄₄": 215}, "minus_measured": {"bulk modulus": 46, "isotropic shear modulus": 35, "isotropic Young's modulus": 85, "isotropic Poisson's ratio": -0.005, "elastic constant C₁₁": 90, "elastic constant C₁₂": 18, "elastic constant C₁₃": 29, "elastic constant C₃₃": 107, "elastic constant C₄₄": 33}, "vCPU_hours": 6.1, "longest_run": "Our DFT code, r²SCANh relaxation in a fixed cell for the elastic constants (2 atoms, 2,025 k-points, 3 steps): 6.1 min on 16 vCPUs (Intel Xeon)", "notes_on_the_results": {"notes": ["With 2,560 k-points on the coarse mesh in place of 2,025, the bulk and shear moduli are 360 and 224 GPa, and single strains' stiffnesses move by up to 3%."]}}], "the RPA": [{"method": "RPA", "program": "VASP 6.6.1; our DFT code", "structure_from": "r²SCAN", "calculation": "the RPA on the bulk modulus", "uncertainty_of_the_calculation": {"bulk modulus": 17}, "values": {"bulk modulus": 320}, "minus_measured": {"bulk modulus": 6}}]}, "without_a_value": [{"methods": ["AFQMC on the volume, on r²SCAN in our DFT code"], "why": "Our set-up doesn't run it: As it's set up here, AFQMC walks closed shells at one k-point, so it takes only an insulator without moments, and this crystal isn't one."}], "notes_on_the_results": {"notes_on_several_methods": [{"methods": ["B3LYP", "HSE06", "HSE06+D3", "HSEsol", "PBE0", "r²SCAN0", "r²SCANh"], "note": "r²SCAN has next to no gap there, so that correction is rough."}]}}